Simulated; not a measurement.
{"formula": "HgCl", "space_group": "I4/mmm", "property": "permittivity and refractive index", "units": {}, "notes": ["An index that is measured with visible or near-infrared light lies above its long-wavelength limit, and the more so the nearer the light is to the gap.", "The starting structure is a measured one from the Crystallography Open Database, with 4 atoms in the primitive cell.", "A method without structure_from relaxed the crystal itself. Its time sums all of its runs on this crystal, with any search of magnetic orders. A method with structure_from starts from that ground state, whose runs its time leaves out, and so does one with relaxed_again_from, which then relaxes the crystal by its own method. Runs on elements and free atoms, which many crystals share, are mostly left out too. Machines differ, so like runs' times can differ severalfold. K-points are counted before symmetry."], "caution": "Some of these results are doubtful; see the notes after them.", "measured": [{"quantity": "refractive index along c", "value": 2.45, "conditions": "for light of 10.6 μm polarised along c, on a single crystal", "source": "quoted by Zhao et al., Materials, 2024"}, {"quantity": "refractive index in the basal plane", "value": 1.9, "conditions": "for light of 10.6 μm polarised in the basal plane, on a single crystal", "source": "quoted by Zhao et al., Materials, 2024"}], "calculated": {"the local density approximation": [{"method": "LDA, of the electrons alone, at long wavelengths", "program": "our DFT code", "structure_from": "LDA", "calculation": "the dielectric response", "caution": "Some of these results are doubtful; see the notes after them.", "values": {"refractive index along c": 2.78, "refractive index in the basal plane": 2.2}, "minus_measured": {"refractive index along c": 0.33, "refractive index in the basal plane": 0.3}, "vCPU_hours": 0.053, "longest_run": "Our DFT code, LDA DFPT Γ-point phonons, permittivity and Born charges with their ground state (4 atoms, 128 k-points, 128-point k-mesh for the field's response in a reduced basis): 48 s on 4 vCPUs (AMD EPYC)", "notes_on_the_results": {"notes": ["The k-mesh may be coarse for the vibrations. It wasn't refined further, since a small error in their forces would change the static permittivity by under 4%."]}}], "GGAs": [{"method": "BLYP, of the electrons alone, at long wavelengths", "program": "our DFT code", "structure_from": "BLYP", "calculation": "the dielectric response", "caution": "Some of these results are doubtful; see the notes after them.", "values": {"refractive index along c": 2.45, "refractive index in the basal plane": 1.7}, "minus_measured": {"refractive index along c": 0.0, "refractive index in the basal plane": -0.2}, "vCPU_hours": 0.18, "longest_run": "Our DFT code, BLYP DFPT Γ-point phonons, permittivity and Born charges with their ground state (4 atoms, 75 k-points, 144-point k-mesh for the field's response in a reduced basis): 2.2 min on 4 vCPUs (AMD EPYC)"}, {"method": "PBE, of the electrons alone, at long wavelengths", "program": "our DFT code", "structure_from": "PBE", "calculation": "the dielectric response", "values": {"refractive index along c": 2.51, "refractive index in the basal plane": 1.83}, "minus_measured": {"refractive index along c": 0.06, "refractive index in the basal plane": -0.07}, "vCPU_hours": 0.13, "longest_run": "Our DFT code, PBE DFPT Γ-point phonons, permittivity and Born charges with their ground state (4 atoms, 75 k-points, 144-point k-mesh for the field's response in a reduced basis): 96 s on 4 vCPUs (AMD EPYC)"}, {"method": "PBEsol, of the electrons alone, at long wavelengths", "program": "our DFT code", "structure_from": "PBEsol", "calculation": "the dielectric response", "values": {"refractive index along c": 2.68, "refractive index in the basal plane": 2.06}, "minus_measured": {"refractive index along c": 0.23, "refractive index in the basal plane": 0.16}, "vCPU_hours": 0.13, "longest_run": "Our DFT code, PBEsol DFPT Γ-point phonons, permittivity and Born charges with their ground state (4 atoms, 75 k-points, 144-point k-mesh for the field's response in a reduced basis): 88 s on 4 vCPUs (AMD EPYC)"}, {"method": "revPBE, of the electrons alone, at long wavelengths", "program": "our DFT code", "structure_from": "revPBE", "calculation": "the dielectric response", "caution": "Some of these results are doubtful; see the notes after them.", "values": {"refractive index along c": 2.11, "refractive index in the basal plane": 1.5}, "minus_measured": {"refractive index along c": -0.34, "refractive index in the basal plane": -0.4}, "vCPU_hours": 0.1, "longest_run": "Our DFT code, revPBE DFPT Γ-point phonons, permittivity and Born charges with their ground state (4 atoms, 75 k-points, 144-point k-mesh for the field's response in a reduced basis): 93 s on 4 vCPUs (AMD EPYC)", "notes_on_the_results": {"notes": ["Its relaxation moved far from the starting structure, so its bonding may differ from the real crystal's."]}}, {"method": "RPBE, of the electrons alone, at long wavelengths", "program": "our DFT code", "structure_from": "RPBE", "calculation": "the dielectric response", "caution": "Some of these results are doubtful; see the notes after them.", "values": {"refractive index along c": 2.08, "refractive index in the basal plane": 1.47}, "minus_measured": {"refractive index along c": -0.37, "refractive index in the basal plane": -0.43}, "vCPU_hours": 0.14, "longest_run": "Our DFT code, RPBE DFPT Γ-point phonons, permittivity and Born charges with their ground state (4 atoms, 75 k-points, 144-point k-mesh for the field's response in a reduced basis): 2.1 min on 4 vCPUs (AMD EPYC)", "notes_on_the_results": {"notes": ["Its relaxation moved far from the starting structure, so its bonding may differ from the real crystal's."]}}], "GGAs with dispersion forces": [{"method": "PBE+D3, of the electrons alone, at long wavelengths", "program": "our DFT code", "structure_from": "PBE+D3", "calculation": "the dielectric response", "values": {"refractive index along c": 2.68, "refractive index in the basal plane": 2.01}, "minus_measured": {"refractive index along c": 0.23, "refractive index in the basal plane": 0.11}, "vCPU_hours": 0.13, "longest_run": "Our DFT code, PBE+D3 DFPT Γ-point phonons, permittivity and Born charges with their ground state (4 atoms, 75 k-points, 144-point k-mesh for the field's response in a reduced basis): 90 s on 4 vCPUs (AMD EPYC)"}, {"method": "revPBE+D3, of the electrons alone, at long wavelengths", "program": "our DFT code", "structure_from": "revPBE+D3", "calculation": "the dielectric response", "caution": "Some of these results are doubtful; see the notes after them.", "values": {"refractive index along c": 2.68, "refractive index in the basal plane": 2.0}, "minus_measured": {"refractive index along c": 0.23, "refractive index in the basal plane": 0.1}, "vCPU_hours": 0.11, "longest_run": "Our DFT code, revPBE+D3 DFPT Γ-point phonons, permittivity and Born charges with their ground state (4 atoms, 75 k-points, 144-point k-mesh for the field's response in a reduced basis): 1.7 min on 4 vCPUs (AMD EPYC)", "notes_on_the_results": {"notes": ["The k-mesh may be coarse for the vibrations. It wasn't refined further, since a small error in their forces would change the static permittivity by under 4%."]}}], "meta-GGAs": [{"method": "r²SCAN+D3, of the electrons alone, at long wavelengths", "program": "our DFT code", "structure_from": "r²SCAN+D3", "calculation": "the dielectric response", "caution": "Some of these results are doubtful; see the notes after them.", "values": {"refractive index along c": 2.56, "refractive index in the basal plane": 1.97}, "minus_measured": {"refractive index along c": 0.11, "refractive index in the basal plane": 0.07}, "vCPU_hours": 0.17, "longest_run": "Our DFT code, r²SCAN+D3 DFPT Γ-point phonons, permittivity and Born charges with their ground state (4 atoms, 75 k-points, 144-point k-mesh for the field's response in a reduced basis): 2.5 min on 4 vCPUs (AMD EPYC)", "notes_on_the_results": {"notes": ["The k-mesh may be coarse for the vibrations. It wasn't refined further, since a small error in their forces would change the static permittivity by under 4%."]}}, {"method": "r²SCAN+rVV10, of the electrons alone, at long wavelengths", "program": "VASP 6.6.1", "structure_from": "r²SCAN+rVV10", "calculation": "the dielectric response", "notes": ["VASP calculated the response to a field from finite fields, and the vibrations at Γ from displacements in r²SCAN+rVV10, for the crystal as our DFT code relaxed it."], "values": {"refractive index along c": 2.59, "refractive index in the basal plane": 2.01}, "minus_measured": {"refractive index along c": 0.14, "refractive index in the basal plane": 0.11}}, {"method": "r²SCAN, of the electrons alone, at long wavelengths", "program": "our DFT code", "structure_from": "r²SCAN+rVV10", "calculation": "the dielectric response", "values": {"refractive index along c": 2.58, "refractive index in the basal plane": 2.0}, "minus_measured": {"refractive index along c": 0.13, "refractive index in the basal plane": 0.1}, "vCPU_hours": 0.55, "longest_run": "Our DFT code, r²SCAN DFPT permittivity and Born charges with their ground state (4 atoms, 75 k-points, 144-point k-mesh for the field's response in a reduced basis): 5.2 min on 4 vCPUs (Intel Xeon)"}, {"method": "r²SCAN, of the electrons alone, at long wavelengths", "program": "our DFT code", "structure_from": "r²SCAN", "calculation": "the dielectric response", "values": {"refractive index along c": 2.52, "refractive index in the basal plane": 1.92}, "minus_measured": {"refractive index along c": 0.07, "refractive index in the basal plane": 0.02}, "vCPU_hours": 0.25, "longest_run": "Our DFT code, r²SCAN DFPT Γ-point phonons, permittivity and Born charges with their ground state (4 atoms, 75 k-points, 144-point k-mesh for the field's response in a reduced basis): 2.5 min on 4 vCPUs (AMD EPYC)"}, {"method": "r²SCAN, of the electrons alone, at long wavelengths", "program": "our DFT code", "structure_from": "r²SCAN+D4", "calculation": "the dielectric response", "values": {"refractive index along c": 2.55, "refractive index in the basal plane": 1.96}, "minus_measured": {"refractive index along c": 0.1, "refractive index in the basal plane": 0.06}, "vCPU_hours": 0.19, "longest_run": "Our DFT code, r²SCAN DFPT permittivity and Born charges with their ground state (4 atoms, 75 k-points, 144-point k-mesh for the field's response in a reduced basis): 2.2 min on 4 vCPUs (AMD EPYC)"}], "hybrid functionals": [{"method": "B3LYP, of the electrons alone, at long wavelengths", "program": "our DFT code", "structure_from": "B3LYP", "calculation": "the dielectric response", "caution": "Some of these results are doubtful; see the notes after them.", "values": {"refractive index along c": 2.34, "refractive index in the basal plane": 1.7}, "minus_measured": {"refractive index along c": -0.11, "refractive index in the basal plane": -0.2}, "vCPU_hours": 0.97, "longest_run": "Our DFT code, B3LYP DFPT permittivity and Born charges with their ground state (4 atoms, 75 k-points): 1.7 min on 16 vCPUs (AMD EPYC)"}, {"method": "HSE06+D3, of the electrons alone, at long wavelengths", "program": "our DFT code", "structure_from": "HSE06+D3", "calculation": "the dielectric response", "values": {"refractive index along c": 2.47, "refractive index in the basal plane": 1.93}, "minus_measured": {"refractive index along c": 0.02, "refractive index in the basal plane": 0.03}, "vCPU_hours": 20, "longest_run": "Our DFT code, HSE06 DFPT permittivity and Born charges with their ground state (4 atoms, 147 k-points): 71 min on 16 vCPUs (Intel Xeon)"}, {"method": "HSE06, of the electrons alone, at long wavelengths", "program": "our DFT code", "structure_from": "HSE06", "calculation": "the dielectric response", "values": {"refractive index along c": 2.34, "refractive index in the basal plane": 1.77}, "minus_measured": {"refractive index along c": -0.11, "refractive index in the basal plane": -0.13}, "vCPU_hours": 1.9, "longest_run": "Our DFT code, HSE06 DFPT Γ-point phonons with their ground state (4 atoms, 75 k-points): 3.9 min on 16 vCPUs (Intel Xeon)"}, {"method": "HSEsol, of the electrons alone, at long wavelengths", "program": "our DFT code", "structure_from": "HSEsol", "calculation": "the dielectric response", "values": {"refractive index along c": 2.45, "refractive index in the basal plane": 1.92}, "minus_measured": {"refractive index along c": 0.0, "refractive index in the basal plane": 0.02}, "vCPU_hours": 9.2, "longest_run": "Our DFT code, HSEsol DFPT permittivity and Born charges with their ground state (4 atoms, 147 k-points, 256-point k-mesh for the field's response in a reduced basis, 3×3×3 k-mesh for the exact exchange in that response): 16 min on 32 vCPUs (AMD EPYC)"}, {"method": "PBE0, of the electrons alone, at long wavelengths", "program": "our DFT code", "structure_from": "PBE0", "calculation": "the dielectric response", "values": {"refractive index along c": 2.34, "refractive index in the basal plane": 1.78}, "minus_measured": {"refractive index along c": -0.11, "refractive index in the basal plane": -0.12}, "vCPU_hours": 1.5, "longest_run": "Our DFT code, PBE0 DFPT Γ-point phonons with their ground state (4 atoms, 75 k-points): 3.8 min on 16 vCPUs (Intel Xeon)"}, {"method": "r²SCAN+rVV10 with independent particles and HSE06's gap, at 589 nm", "program": "our DFT code", "structure_from": "r²SCAN+rVV10", "calculation": "an absorption spectrum", "qualified_as": {"refractive index": "a mean over directions; not at the measured wavelength"}, "values": {"refractive index": 2.34}, "vCPU_hours": 0.11, "longest_run": "Our DFT code, r²SCAN+rVV10 single point with independent-particle optics (4 atoms, 147 k-points, 20 empty bands): 43 s on 4 vCPUs (Intel Xeon)", "time_is_shared_with": ["r²SCAN+rVV10 with independent particles and HSE06's gap, at long wavelengths"]}, {"method": "r²SCAN+rVV10 with independent particles and HSE06's gap, at long wavelengths", "program": "our DFT code", "structure_from": "r²SCAN+rVV10", "calculation": "an absorption spectrum", "qualified_as": {"refractive index": "a mean over directions"}, "values": {"refractive index": 2.23}, "vCPU_hours": 0.11, "longest_run": "Our DFT code, r²SCAN+rVV10 single point with independent-particle optics (4 atoms, 147 k-points, 20 empty bands): 43 s on 4 vCPUs (Intel Xeon)", "time_is_shared_with": ["r²SCAN+rVV10 with independent particles and HSE06's gap, at 589 nm"]}, {"method": "r²SCAN0, of the electrons alone, at long wavelengths", "program": "our DFT code", "structure_from": "r²SCAN0", "calculation": "the dielectric response", "values": {"refractive index along c": 2.36, "refractive index in the basal plane": 1.84}, "minus_measured": {"refractive index along c": -0.09, "refractive index in the basal plane": -0.06}, "vCPU_hours": 1.0, "longest_run": "Our DFT code, r²SCAN0 DFPT permittivity and Born charges with their ground state (4 atoms, 75 k-points): 96 s on 16 vCPUs (AMD EPYC)"}, {"method": "r²SCANh, of the electrons alone, at long wavelengths", "program": "our DFT code", "structure_from": "r²SCANh", "calculation": "the dielectric response", "caution": "Some of these results are doubtful; see the notes after them.", "values": {"refractive index along c": 2.45, "refractive index in the basal plane": 1.88}, "minus_measured": {"refractive index along c": 0.0, "refractive index in the basal plane": -0.02}, "vCPU_hours": 2.2, "longest_run": "Our DFT code, r²SCANh DFPT Γ-point phonons with their ground state (4 atoms, 75 k-points): 5.8 min on 16 vCPUs (Intel Xeon)", "notes_on_the_results": {"notes": ["The field's k-mesh was a little too coarse. So the response is corrected by two thirds of the change that r²SCAN shows from that mesh to a converged one, since HSE06's electronic permittivity changed by about that share in our tests."]}}]}, "notes_on_the_results": {"notes_on_several_methods": [{"methods": ["BLYP, of the electrons alone, at long wavelengths", "revPBE, of the electrons alone, at long wavelengths", "RPBE, of the electrons alone, at long wavelengths", "B3LYP, of the electrons alone, at long wavelengths"], "note": "Its layers, chains or molecules are all but unbound in this functional, so its volume probably depends on where the relaxation stopped."}]}}